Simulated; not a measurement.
{"formula": "HgTe", "space_group": "F-43m", "property": "sound and Debye temperature", "units": {"Debye temperature": "K"}, "notes": ["The starting structure is a measured one from the Crystallography Open Database, with 2 atoms in the primitive cell.", "A method without structure_from relaxed the crystal itself. Its time sums all of its runs on this crystal, with any search of magnetic orders. A method with structure_from starts from that ground state, whose runs its time leaves out, and so does one with relaxed_again_from, which then relaxes the crystal by its own method. Runs on elements and free atoms, which many crystals share, are mostly left out too. Machines differ, so like runs' times can differ severalfold. K-points are counted before symmetry."], "notes_on_several_methods": [{"methods": ["B3LYP, from the polycrystal's moduli", "PBE0, from the polycrystal's moduli", "r²SCAN0, from the polycrystal's moduli", "r²SCANh, from the polycrystal's moduli"], "note": "With unscreened exchange a metal's shear constants may be further off."}], "caution": "Some of these results are doubtful; see the notes after them.", "measured": [{"quantity": "Debye temperature", "value": 141, "conditions": "from the elastic constants, on a single crystal", "source": "Alper, thesis, 1968"}], "calculated": {"hybrid functionals": [{"method": "B3LYP, from the polycrystal's moduli", "program": "dft", "structure_from": "B3LYP", "calculation": "small strains in a hybrid", "notes": ["The DFT code strained the relaxed crystal in B3LYP. Its stresses are corrected for a coarse k-mesh by runs of r²SCAN."], "values": {"Debye temperature": 140}, "minus_measured": {"Debye temperature": -1}, "vCPU_hours": 3.6, "longest_run": "B3LYP single point for the elastic constants (2 atoms, 10×10×10 k-mesh): 3.0 min on 16 vCPUs (Intel Xeon)", "notes_on_the_results": {"notes": ["With 1,000 k-points on the coarse mesh in place of 729, the bulk and shear moduli are 33.4 and 14.4 GPa, and single strains' stiffnesses move by up to 1%."]}}, {"method": "HSE06+D3, from the polycrystal's moduli", "program": "dft", "structure_from": "HSE06+D3", "calculation": "small strains in HSE06", "notes": ["The DFT code strained the relaxed crystal in HSE06+D3. Its stresses are corrected for a coarse k-mesh by runs of r²SCAN+rVV10."], "values": {"Debye temperature": 141}, "minus_measured": {"Debye temperature": 0}, "vCPU_hours": 3.0, "longest_run": "HSE06+D3 relaxation in a fixed cell for the elastic constants (2 atoms, 9×9×9 k-mesh, 4 steps): 2.5 min on 16 vCPUs (Intel Xeon)", "notes_on_the_results": {"notes": ["With 1,000 k-points on the coarse mesh in place of 729, the bulk and shear moduli are 48.0 and 14.9 GPa, and single strains' stiffnesses move by up to 1%."]}}, {"method": "HSE06, from the polycrystal's moduli", "program": "dft", "structure_from": "HSE06", "calculation": "small strains in HSE06", "notes": ["The DFT code strained the relaxed crystal in HSE06. Its stresses are corrected for a coarse k-mesh by runs of r²SCAN."], "values": {"Debye temperature": 145}, "minus_measured": {"Debye temperature": 4}, "vCPU_hours": 4.3, "longest_run": "HSE06 relaxation in a fixed cell for the elastic constants (2 atoms, 9×9×9 k-mesh, 3 steps): 7.0 min on 16 vCPUs (Intel Xeon)", "notes_on_the_results": {"notes": ["With 1,000 k-points on the coarse mesh in place of 729, the bulk and shear moduli are 40.5 and 15.6 GPa, and single strains' stiffnesses move by up to 1%."]}}, {"method": "HSEsol, from the polycrystal's moduli", "program": "dft", "structure_from": "HSEsol", "calculation": "small strains in a hybrid", "notes": ["The DFT code strained the relaxed crystal in HSEsol. Its stresses are corrected for a coarse k-mesh by runs of r²SCAN."], "values": {"Debye temperature": 148}, "minus_measured": {"Debye temperature": 7}, "vCPU_hours": 2.3, "longest_run": "HSEsol relaxation in a fixed cell for the elastic constants (2 atoms, 9×9×9 k-mesh, 4 steps): 2.4 min on 16 vCPUs (AMD EPYC)", "notes_on_the_results": {"notes": ["With 1,000 k-points on the coarse mesh in place of 729, the bulk and shear moduli are 46.1 and 16.4 GPa, and single strains' stiffnesses move by up to 1%."]}}, {"method": "PBE0, from the polycrystal's moduli", "program": "dft", "structure_from": "PBE0", "calculation": "small strains in a hybrid", "notes": ["The DFT code strained the relaxed crystal in PBE0. Its stresses are corrected for a coarse k-mesh by runs of r²SCAN."], "values": {"Debye temperature": 145}, "minus_measured": {"Debye temperature": 4}, "vCPU_hours": 3.8, "longest_run": "PBE0 relaxation in a fixed cell for the elastic constants (2 atoms, 9×9×9 k-mesh, 4 steps): 3.5 min on 16 vCPUs (Intel Xeon)", "notes_on_the_results": {"notes": ["With 1,000 k-points on the coarse mesh in place of 729, the bulk and shear moduli are 41.4 and 15.8 GPa, and single strains' stiffnesses move by up to 1%."]}}, {"method": "r²SCAN0, from the polycrystal's moduli", "program": "dft", "structure_from": "r²SCAN0", "calculation": "small strains in a hybrid", "notes": ["The DFT code strained the relaxed crystal in r²SCAN0. Its stresses are corrected for a coarse k-mesh by runs of r²SCAN."], "values": {"Debye temperature": 147}, "minus_measured": {"Debye temperature": 6}, "vCPU_hours": 3.2, "longest_run": "r²SCAN0 relaxation in a fixed cell for the elastic constants (2 atoms, 9×9×9 k-mesh, 4 steps): 3.8 min on 16 vCPUs (Intel Xeon)", "notes_on_the_results": {"notes": ["With 1,000 k-points on the coarse mesh in place of 729, the bulk and shear moduli are 44.8 and 16.3 GPa, and single strains' stiffnesses move by up to 1%."]}}, {"method": "r²SCANh, from the polycrystal's moduli", "program": "dft", "structure_from": "r²SCANh", "calculation": "small strains in a hybrid", "notes": ["The DFT code strained the relaxed crystal in r²SCANh. Its stresses are corrected for a coarse k-mesh by runs of r²SCAN."], "values": {"Debye temperature": 141}, "minus_measured": {"Debye temperature": 0}, "vCPU_hours": 2.4, "longest_run": "r²SCANh relaxation in a fixed cell for the elastic constants (2 atoms, 9×9×9 k-mesh, 2 steps): 2.2 min on 16 vCPUs (Intel Xeon)", "notes_on_the_results": {"notes": ["With 1,000 k-points on the coarse mesh in place of 729, the bulk and shear moduli are 41.9 and 14.8 GPa, and single strains' stiffnesses move by up to 1%."]}}]}, "notes_on_the_results": {"notes_on_several_methods": [{"methods": "all", "note": "r²SCAN has next to no gap there, so that correction is rough."}]}}